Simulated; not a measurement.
{"formula": "PdSn2", "space_group": "I4_1/acd", "property": "formation and cohesive energy", "units": {"formation energy": "eV per atom", "cohesive energy": "eV per atom"}, "notes": ["A measured enthalpy of formation is usually for about 298 K, and from the elements in their standard states. It includes zero-point motion and the heat that the compound and its elements take up from 0 K, which a calculated formation energy leaves out.", "The measured volume is a single paper's, mostly at room temperature, and other papers' can differ from it by 1 or 2%.", "The starting structure is a measured one from the Crystallography Open Database, with 24 atoms in the primitive cell.", "A method without structure_from relaxed the crystal itself. Its time sums all of its runs on this crystal, with any search of magnetic orders. A method with structure_from starts from that ground state, whose runs its time leaves out, and so does one with relaxed_again_from, which then relaxes the crystal by its own method. Runs on elements and free atoms, which many crystals share, are mostly left out too. Machines differ, so like runs' times can differ severalfold. K-points are counted before symmetry."], "notes_on_several_methods": [{"methods": ["r²SCAN", "r²SCAN+D3", "r²SCAN+D4", "r²SCAN, corrected for spin–orbit coupling"], "note": "Grey tin, the reference for Sn, really lies about 0.02 eV per atom below white tin, the metal (Mehl et al., arXiv:2010.07168), and r²SCAN makes that 0.13. So a metal's formation energy can be about 0.1 eV too high for each Sn atom, as our fit to measured intermetallics also finds, with a wide scatter. That changes its energy above competing phases only as far as elemental Sn is one of those competing phases."}], "measured": [{"quantity": "enthalpy of formation", "value": -0.518, "conditions": "at 300 K, by direct drop calorimetry, taken here to be of the form with space group I4_1/acd", "source": "Amore et al., Thermochimica Acta, 2009"}, {"quantity": "cohesive energy", "value": 3.91, "conditions": "as an enthalpy, which we made from the first enthalpy of formation above and the elements' measured enthalpies of atomisation at 298 K", "source": "for the elements, Li, A Compendium of Geochemistry, 2000, Table I-2, mostly from the NBS tables of 1982; Cox et al., CODATA Key Values for Thermodynamics, 1989", "remark": "Vibrations, and the free atoms' spin–orbit coupling, usually put such a value below the cohesive energy that is calculated without them, most of all with light or with heavy elements."}], "calculated": {"learned potentials": [{"method": "MACE-MPA-0 (a learned potential that was trained on PBE), at its own relaxed structure and not DFT's", "program": "UPET 0.3.1; MACE 0.3.16; ASE 3.30", "values": {"formation energy": -0.398}, "minus_measured": {"formation energy": 0.12}, "vCPU_hours": 0.37, "longest_run": "The learned potentials MACE-MPA-0, PET-MAD, PET-OMat and PET-OMATPES, relaxation in each (32 atoms): 55 s on 4 vCPUs (AMD EPYC)", "time_is_shared_with": ["PET-MAD", "PET-OMATPES", "PET-OMat"]}, {"method": "PET-MAD (a learned potential that was trained on r²SCAN), at its own relaxed structure and not DFT's", "program": "UPET 0.3.1; MACE 0.3.16; ASE 3.30", "values": {"formation energy": -0.329}, "minus_measured": {"formation energy": 0.189}, "vCPU_hours": 0.37, "longest_run": "The learned potentials MACE-MPA-0, PET-MAD, PET-OMat and PET-OMATPES, relaxation in each (32 atoms): 55 s on 4 vCPUs (AMD EPYC)", "time_is_shared_with": ["PET-OMATPES", "PET-OMat", "MACE-MPA-0"]}, {"method": "PET-OMat (a learned potential that was trained on PBE), at its own relaxed structure and not DFT's", "program": "UPET 0.3.1; MACE 0.3.16; ASE 3.30", "values": {"formation energy": -0.391}, "minus_measured": {"formation energy": 0.127}, "vCPU_hours": 0.37, "longest_run": "The learned potentials MACE-MPA-0, PET-MAD, PET-OMat and PET-OMATPES, relaxation in each (32 atoms): 55 s on 4 vCPUs (AMD EPYC)", "time_is_shared_with": ["PET-MAD", "PET-OMATPES", "MACE-MPA-0"]}, {"method": "PET-OMATPES (a learned potential that was trained on r²SCAN), at its own relaxed structure and not DFT's", "program": "UPET 0.3.1; MACE 0.3.16; ASE 3.30", "values": {"formation energy": -0.317}, "minus_measured": {"formation energy": 0.201}, "vCPU_hours": 0.37, "longest_run": "The learned potentials MACE-MPA-0, PET-MAD, PET-OMat and PET-OMATPES, relaxation in each (32 atoms): 55 s on 4 vCPUs (AMD EPYC)", "time_is_shared_with": ["PET-MAD", "PET-OMat", "MACE-MPA-0"]}], "the local density approximation": [{"method": "LDA", "program": "our DFT code", "notes": ["Its PAW files were made for PBE, and in tests two programs' LDA formation energies typically differed by 0.01 eV per atom, and by 0.02 in oxides."], "values": {"formation energy": -0.428}, "minus_measured": {"formation energy": 0.09}, "volume_above_measured_percent": -2.6, "vCPU_hours": 0.32, "longest_run": "Our DFT code, LDA single point (24 atoms, 25 k-points, spin-polarised): 28 s on 4 vCPUs (AMD EPYC)"}], "GGAs": [{"method": "AM05", "program": "VASP 6.6.1", "values": {"formation energy": -0.434}, "minus_measured": {"formation energy": 0.084}, "volume_above_measured_percent": -0.1}, {"method": "BLYP", "program": "our DFT code", "notes": ["Its formation energy is from fcc Pd (space group Fm-3m, ferromagnetic in BLYP, unlike the real metal) and grey Sn (space group Fd-3m)."], "values": {"formation energy": -0.221}, "minus_measured": {"formation energy": 0.297}, "volume_above_measured_percent": 13.8, "vCPU_hours": 0.54, "longest_run": "Our DFT code, BLYP single point (24 atoms, 25 k-points, spin-polarised): 35 s on 4 vCPUs (AMD EPYC)"}, {"method": "PBE", "program": "VASP 6.6.1", "notes": ["Its formation energy is from fcc Pd (space group Fm-3m, ferromagnetic in PBE, unlike the real metal) and grey Sn (space group Fd-3m)."], "values": {"formation energy": -0.38}, "minus_measured": {"formation energy": 0.138}, "volume_above_measured_percent": 5.4}, {"method": "PBE", "program": "our DFT code", "values": {"formation energy": -0.38}, "minus_measured": {"formation energy": 0.138}, "volume_above_measured_percent": 5.2, "vCPU_hours": 0.37, "longest_run": "Our DFT code, PBE single point (24 atoms, 25 k-points, spin-polarised): 34 s on 4 vCPUs (AMD EPYC)"}, {"method": "PBEsol", "program": "our DFT code", "values": {"formation energy": -0.426}, "minus_measured": {"formation energy": 0.092}, "volume_above_measured_percent": 0.0, "vCPU_hours": 0.41, "longest_run": "Our DFT code, PBEsol single point with band energies (24 atoms, 100 k-points, bands at 58 k-points): 34 s on 16 vCPUs (AMD EPYC)"}, {"method": "PBEsol", "program": "VASP 6.6.1", "values": {"formation energy": -0.425}, "minus_measured": {"formation energy": 0.093}, "volume_above_measured_percent": 0.1, "notes_on_the_results": {"notes": ["Its formation energy is from fcc Pd (space group Fm-3m, ferromagnetic in PBEsol, unlike the real metal) and white Sn (space group I4_1/amd; PBEsol puts this form 30 meV per atom lower than grey Sn)."]}}, {"method": "revPBE", "program": "our DFT code", "values": {"formation energy": -0.355}, "minus_measured": {"formation energy": 0.163}, "volume_above_measured_percent": 7.3, "vCPU_hours": 0.38, "longest_run": "Our DFT code, revPBE single point (24 atoms, 25 k-points, spin-polarised): 37 s on 4 vCPUs (AMD EPYC)", "notes_on_the_results": {"notes": ["Its formation energy is from fcc Pd (space group Fm-3m, ferromagnetic in revPBE, unlike the real metal) and grey Sn (space group Fd-3m)."]}}, {"method": "RPBE", "program": "our DFT code", "notes": ["Its formation energy is from fcc Pd (space group Fm-3m, ferromagnetic in RPBE, unlike the real metal) and grey Sn (space group Fd-3m)."], "values": {"formation energy": -0.345}, "minus_measured": {"formation energy": 0.173}, "volume_above_measured_percent": 8.1, "vCPU_hours": 0.38, "longest_run": "Our DFT code, RPBE single point (24 atoms, 64 k-points, spin-polarised, light settings): 32 s on 4 vCPUs (AMD EPYC)"}], "GGAs with dispersion forces": [{"method": "BEEF-vdW", "program": "VASP 6.6.1", "values": {"formation energy": -0.34}, "minus_measured": {"formation energy": 0.178}, "volume_above_measured_percent": 8.4, "notes_on_the_results": {"notes": ["Its formation energy is from fcc Pd (space group Fm-3m, ferromagnetic in BEEF-vdW, unlike the real metal) and grey Sn (space group Fd-3m)."]}}, {"method": "optB86b-vdW", "program": "VASP 6.6.1", "values": {"formation energy": -0.391}, "minus_measured": {"formation energy": 0.127}, "volume_above_measured_percent": 2.8, "notes_on_the_results": {"notes": ["Its formation energy is from fcc Pd (space group Fm-3m, ferromagnetic in optB86b-vdW, unlike the real metal) and white Sn (space group I4_1/amd; optB86b-vdW puts this form 23 meV per atom lower than grey Sn)."]}}, {"method": "optB88-vdW", "program": "VASP 6.6.1", "values": {"formation energy": -0.358}, "minus_measured": {"formation energy": 0.16}, "volume_above_measured_percent": 5.5, "notes_on_the_results": {"notes": ["Its formation energy is from fcc Pd (space group Fm-3m, ferromagnetic in optB88-vdW, unlike the real metal) and grey Sn (space group Fd-3m)."]}}, {"method": "PBE+D3", "program": "our DFT code", "values": {"formation energy": -0.401}, "minus_measured": {"formation energy": 0.117}, "volume_above_measured_percent": 1.1, "vCPU_hours": 0.38, "longest_run": "Our DFT code, PBE+D3 single point (24 atoms, 25 k-points, spin-polarised): 35 s on 4 vCPUs (AMD EPYC)"}, {"method": "rev-vdW-DF2", "program": "VASP 6.6.1", "values": {"formation energy": -0.393}, "minus_measured": {"formation energy": 0.125}, "volume_above_measured_percent": 3.4, "notes_on_the_results": {"notes": ["Its formation energy is from fcc Pd (space group Fm-3m, ferromagnetic in rev-vdW-DF2, unlike the real metal) and grey Sn (space group Fd-3m)."]}}, {"method": "revPBE+D3", "program": "our DFT code", "values": {"formation energy": -0.386}, "minus_measured": {"formation energy": 0.132}, "volume_above_measured_percent": -0.6, "vCPU_hours": 0.37, "longest_run": "Our DFT code, revPBE+D3 single point (24 atoms, 25 k-points, spin-polarised): 36 s on 4 vCPUs (AMD EPYC)"}, {"method": "rVV10", "program": "VASP 6.6.1", "values": {"formation energy": -0.345}, "minus_measured": {"formation energy": 0.173}, "volume_above_measured_percent": 8.7, "notes_on_the_results": {"notes": ["Its formation energy is from fcc Pd (space group Fm-3m, ferromagnetic in rVV10, unlike the real metal) and grey Sn (space group Fd-3m)."]}}, {"method": "vdW-DF-cx", "program": "VASP 6.6.1", "values": {"formation energy": -0.4}, "minus_measured": {"formation energy": 0.118}, "volume_above_measured_percent": 0.9}, {"method": "vdW-DF2", "program": "VASP 6.6.1", "values": {"formation energy": -0.211}, "minus_measured": {"formation energy": 0.307}, "volume_above_measured_percent": 19.2, "notes_on_the_results": {"notes": ["Its formation energy is from fcc Pd (space group Fm-3m, ferromagnetic in vdW-DF2, unlike the real metal) and grey Sn (space group Fd-3m)."]}}, {"method": "vdW-DF3-opt2", "program": "VASP 6.6.1", "values": {"formation energy": -0.389}, "minus_measured": {"formation energy": 0.129}, "volume_above_measured_percent": 3.0, "notes_on_the_results": {"notes": ["Its formation energy is from fcc Pd (space group Fm-3m, ferromagnetic in vdW-DF3-opt2, unlike the real metal) and white Sn (space group I4_1/amd; vdW-DF3-opt2 puts this form 13 meV per atom lower than grey Sn)."]}}, {"method": "BEEF-vdW, with its ensemble's spread", "program": "VASP 6.6.1", "relaxed_again_from": "r²SCAN", "uncertainty_of_the_calculation": {"formation energy": 0.11}, "values": {"formation energy": -0.34}, "minus_measured": {"formation energy": 0.178}}], "meta-GGAs": [{"method": "MS2", "program": "VASP 6.6.1", "values": {"formation energy": -0.438}, "minus_measured": {"formation energy": 0.08}, "volume_above_measured_percent": -0.1, "notes_on_the_results": {"notes": ["Its formation energy is from fcc Pd (space group Fm-3m, ferromagnetic in MS2, unlike the real metal) and white Sn (space group I4_1/amd; MS2 puts this form 43 meV per atom lower than grey Sn)."]}}, {"method": "OFR2", "program": "VASP 6.6.1", "notes": ["In our tests this functional took one or more elements, which it isn't run on, to energies that seem too low by over 0.1 eV per atom. A compound could do the same."], "values": {"formation energy": -0.37}, "minus_measured": {"formation energy": 0.148}, "volume_above_measured_percent": 0.4, "notes_on_the_results": {"notes": ["Its formation energy is from fcc Pd (space group Fm-3m, ferromagnetic in OFR2, unlike the real metal) and grey Sn (space group Fd-3m)."]}}, {"method": "r²SCAN", "program": "our DFT code", "values": {"formation energy": -0.33, "cohesive energy": 3.87}, "minus_measured": {"formation energy": 0.188, "cohesive energy": -0.04}, "volume_above_measured_percent": 2.1, "vCPU_hours": 0.51, "longest_run": "Our DFT code, r²SCAN single point (24 atoms, 25 k-points, spin-polarised): 34 s on 4 vCPUs (Intel Xeon)"}, {"method": "r²SCAN", "program": "VASP 6.6.1", "values": {"formation energy": -0.331, "cohesive energy": 3.84}, "minus_measured": {"formation energy": 0.187, "cohesive energy": -0.07}, "volume_above_measured_percent": 2.5}, {"method": "r²SCAN", "program": "ABINIT 10.8.3", "values": {"formation energy": -0.324}, "minus_measured": {"formation energy": 0.194}, "volume_above_measured_percent": 2.8}, {"method": "r²SCAN+D3", "program": "our DFT code", "values": {"formation energy": -0.356}, "minus_measured": {"formation energy": 0.162}, "volume_above_measured_percent": 0.3, "vCPU_hours": 0.48, "longest_run": "Our DFT code, r²SCAN+D3 single point (24 atoms, 25 k-points, spin-polarised): 43 s on 4 vCPUs (AMD EPYC)", "notes_on_the_results": {"notes": ["Its formation energy is from fcc Pd (space group Fm-3m, ferromagnetic in r²SCAN+D3, unlike the real metal; the moments lower it by about 10 meV per atom) and grey Sn (space group Fd-3m)."]}}, {"method": "r²SCAN+D4", "program": "our DFT code", "values": {"formation energy": -0.356}, "minus_measured": {"formation energy": 0.162}, "volume_above_measured_percent": 1.0, "vCPU_hours": 0.37, "longest_run": "Our DFT code, r²SCAN+D4 single point (24 atoms, 25 k-points, spin-polarised): 36 s on 4 vCPUs (AMD EPYC)", "notes_on_the_results": {"notes": ["Its formation energy is from fcc Pd (space group Fm-3m, ferromagnetic in r²SCAN+D4, unlike the real metal; the moments lower it by about 10 meV per atom) and grey Sn (space group Fd-3m)."]}}, {"method": "r²SCAN+rVV10", "program": "our DFT code", "values": {"formation energy": -0.367, "cohesive energy": 4.16}, "minus_measured": {"formation energy": 0.151, "cohesive energy": 0.25}, "volume_above_measured_percent": 0.7, "vCPU_hours": 0.4, "H100_GPU_hours": 0.0011, "longest_run": "Our DFT code, r²SCAN+rVV10 single point with density of states (24 atoms, 75 k-points, 600-point k-mesh for the density of states): 1.7 min on 4 vCPUs (Intel Xeon Platinum 8488C)", "notes_on_the_results": {"notes": ["Its formation energy is from fcc Pd (space group Fm-3m, ferromagnetic in r²SCAN+rVV10, unlike the real metal; the moments lower it by about 10 meV per atom) and grey Sn (space group Fd-3m)."]}}, {"method": "r²SCAN+rVV10, corrected for spin–orbit coupling", "program": "our DFT code", "structure_from": "r²SCAN+rVV10", "spin_orbit_shift_from": {"formation energy": "r²SCAN+rVV10+SOC in our DFT code", "cohesive energy": "r²SCAN+rVV10+SOC in our DFT code"}, "values": {"formation energy": -0.36}, "minus_measured": {"formation energy": 0.158}, "vCPU_hours": 0.65, "longest_run": "Our DFT code, r²SCAN+rVV10+SOC single point with density of states (24 atoms, 75 k-points, 600-point k-mesh for the density of states): 2.4 min on 16 vCPUs (Intel Xeon)", "notes_on_the_results": {"notes": ["Its formation energy is from fcc Pd (space group Fm-3m, ferromagnetic in r²SCAN+rVV10, unlike the real metal; the moments lower it by about 10 meV per atom) and grey Sn (space group Fd-3m)."]}}, {"method": "r²SCAN, corrected for spin–orbit coupling", "program": "our DFT code", "structure_from": "r²SCAN", "spin_orbit_shift_from": {"formation energy": "r²SCAN+SOC in our DFT code", "cohesive energy": "r²SCAN+SOC in our DFT code"}, "values": {"formation energy": -0.323}, "minus_measured": {"formation energy": 0.195}, "vCPU_hours": 0.35, "longest_run": "Our DFT code, r²SCAN+SOC single point with density of states (24 atoms, 75 k-points, 600-point k-mesh for the density of states): 78 s on 16 vCPUs (AMD EPYC)"}], "hybrid functionals": [{"method": "B3LYP", "program": "our DFT code", "values": {"formation energy": -0.268}, "minus_measured": {"formation energy": 0.25}, "volume_above_measured_percent": 8.3, "vCPU_hours": 12, "longest_run": "Our DFT code, B3LYP relaxation (24 atoms, 25 k-points, 6 steps): 9.0 min on 32 vCPUs (AMD EPYC)", "notes_on_the_results": {"notes": ["Its formation energy is from fcc Pd (space group Fm-3m, ferromagnetic in the lowest state that our search found in B3LYP, unlike the real metal) and grey Sn (space group Fd-3m)."]}}, {"method": "HSE06", "program": "our DFT code", "notes": ["Its formation energy is from fcc Pd (space group Fm-3m, ferromagnetic in the lowest state that our search found in HSE06, unlike the real metal; the moments lower it by about 50 meV per atom) and grey Sn (space group Fd-3m)."], "values": {"formation energy": -0.435}, "minus_measured": {"formation energy": 0.083}, "volume_above_measured_percent": 1.4, "vCPU_hours": 9.0, "longest_run": "Our DFT code, HSE06 relaxation (24 atoms, 25 k-points, 5 steps): 6.5 min on 32 vCPUs (Intel Xeon)"}, {"method": "HSE06", "program": "VASP 6.6.1", "notes": ["Its formation energy is from fcc Pd (space group Fm-3m, ferromagnetic in the lowest state that our search found in HSE06, unlike the real metal; the moments lower it by about 50 meV per atom) and grey Sn (space group Fd-3m)."], "values": {"formation energy": -0.437}, "minus_measured": {"formation energy": 0.081}, "volume_above_measured_percent": 1.6}, {"method": "HSE06+D3", "program": "our DFT code", "values": {"formation energy": -0.52}, "minus_measured": {"formation energy": -0.002}, "volume_above_measured_percent": -3.8, "vCPU_hours": 8.8, "H100_GPU_hours": 0.0011, "longest_run": "Our DFT code, HSE06+D3 relaxation (24 atoms, 25 k-points, 6 steps): 6.6 min on 32 vCPUs (AMD EPYC)", "notes_on_the_results": {"notes": ["Its formation energy is from fcc Pd (space group Fm-3m, ferromagnetic in the lowest state that our search found in HSE06+D3, unlike the real metal; the moments lower it by about 50 meV per atom) and grey Sn (space group Fd-3m)."]}}, {"method": "HSEsol", "program": "our DFT code", "values": {"formation energy": -0.473}, "minus_measured": {"formation energy": 0.045}, "volume_above_measured_percent": -1.7, "vCPU_hours": 18, "longest_run": "Our DFT code, HSEsol relaxation (24 atoms, 25 k-points, 7 steps): 18 min on 32 vCPUs (Intel Xeon)", "notes_on_the_results": {"notes": ["Its formation energy is from fcc Pd (space group Fm-3m, ferromagnetic in the lowest state that our search found in HSEsol, unlike the real metal) and grey Sn (space group Fd-3m)."]}}, {"method": "PBE0", "program": "our DFT code", "values": {"formation energy": -0.435}, "minus_measured": {"formation energy": 0.083}, "volume_above_measured_percent": 1.3, "vCPU_hours": 20, "longest_run": "Our DFT code, PBE0 single point (24 atoms, 25 k-points, spin-polarised): 17 min on 32 vCPUs (Intel Xeon)", "notes_on_the_results": {"notes": ["Its formation energy is from fcc Pd (space group Fm-3m, ferromagnetic in the lowest state that our search found in PBE0, unlike the real metal) and grey Sn (space group Fd-3m)."]}}, {"method": "r²SCAN0", "program": "our DFT code", "values": {"formation energy": -0.386}, "minus_measured": {"formation energy": 0.132}, "volume_above_measured_percent": -0.1, "vCPU_hours": 13, "longest_run": "Our DFT code, r²SCAN0 single point (24 atoms, 25 k-points, spin-polarised): 7.5 min on 32 vCPUs (Intel Xeon)", "notes_on_the_results": {"notes": ["Its formation energy is from fcc Pd (space group Fm-3m, ferromagnetic in the lowest state that our search found in r²SCAN0, unlike the real metal) and grey Sn (space group Fd-3m)."]}}, {"method": "r²SCANh", "program": "our DFT code", "values": {"formation energy": -0.354}, "minus_measured": {"formation energy": 0.164}, "volume_above_measured_percent": 1.1, "vCPU_hours": 8.5, "longest_run": "Our DFT code, r²SCANh relaxation (24 atoms, 25 k-points, 5 steps): 7.0 min on 32 vCPUs (Intel Xeon)", "notes_on_the_results": {"notes": ["Its formation energy is from fcc Pd (space group Fm-3m, ferromagnetic in the lowest state that our search found in r²SCANh, unlike the real metal) and grey Sn (space group Fd-3m)."]}}, {"method": "HSE06, corrected for spin–orbit coupling", "program": "our DFT code", "structure_from": "HSE06", "spin_orbit_shift_from": {"formation energy": "r²SCAN+SOC in our DFT code"}, "notes": ["Its formation energy is from fcc Pd (space group Fm-3m, ferromagnetic in the lowest state that our search found in HSE06, unlike the real metal; the moments lower it by about 50 meV per atom) and grey Sn (space group Fd-3m)."], "values": {"formation energy": -0.428}, "minus_measured": {"formation energy": 0.09}, "vCPU_hours": 0.29, "longest_run": "Our DFT code, r²SCAN+SOC single point with density of states (24 atoms, 75 k-points, 600-point k-mesh for the density of states): 65 s on 16 vCPUs (AMD EPYC)"}]}, "without_a_value": [{"methods": ["SCAN in VASP"], "why": "It gave no result. It was stopped before it finished."}, {"methods": ["revTPSS in VASP"], "why": "Our set-up doesn't run it."}, {"methods": ["r²SCAN-L in VASP"], "why": "Our set-up doesn't run it."}, {"methods": ["AFQMC on cohesion, on r²SCAN in our DFT code"], "why": "Our set-up doesn't run it: This set-up of AFQMC has no energy for a free atom of Pd."}, {"methods": ["diffusion Monte Carlo on cohesion, on r²SCAN in our DFT code"], "why": "Our set-up doesn't run it: As it's set up here, diffusion Monte Carlo takes only an insulator without moments, and this crystal isn't one."}, {"methods": ["the RPA on formation and cohesion, on r²SCAN in our DFT code"], "why": "Our set-up doesn't run it: For the cell of this crystal, with 24 atoms in 524 Å³, one of the RPA's runs could outlast the 20 hours on 32 vCPUs that a run is given here. The time also goes by a cell's electrons and its symmetry, and is longer for a metal, a magnet or a narrow gap, which take a finer k-mesh here. That goes by its ground state in r²SCAN, and not by the real crystal."}], "notes_on_the_results": {"notes_on_several_methods": [{"methods": ["r²SCAN", "r²SCAN, corrected for spin–orbit coupling"], "note": "Its formation energy is from fcc Pd (space group Fm-3m, ferromagnetic in r²SCAN, unlike the real metal; the moments lower it by about 10 meV per atom) and grey Sn (space group Fd-3m)."}]}}